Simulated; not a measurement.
{"formula": "Sr4V2O4(Se2O5)(SeO3)4", "space_group": "Fdd2", "property": "cell", "units": {"volume": "Å³ per atom", "a": "Å", "b": "Å", "c": "Å"}, "notes": ["The measured volume is a single paper's, mostly at room temperature, and other papers' can differ from it by 1 or 2%.", "A calculated cell leaves out zero-point and thermal expansion, unless its method names them.", "The starting structure is a measured one from the Crystallography Open Database, with 66 atoms in the primitive cell.", "The ground states with a U are in PBE+U (U = 2.4 eV on V).", "A method without structure_from relaxed the crystal itself. Its time sums all of its runs on this crystal, with any search of magnetic orders. A method with structure_from starts from that ground state, whose runs its time leaves out, and so does one with relaxed_again_from, which then relaxes the crystal by its own method. Runs on elements and free atoms, which many crystals share, are mostly left out too. Machines differ, so like runs' times can differ severalfold. K-points are counted before symmetry."], "measured": [{"quantity": "volume", "value": 14.9, "conditions": "at an unlisted temperature", "source": "Yeon et al., Inorganic Chemistry, 2011; COD 4327890"}, {"quantity": "a", "value": 12.158, "conditions": "at an unlisted temperature", "source": "Yeon et al., Inorganic Chemistry, 2011; COD 4327890"}, {"quantity": "b", "value": 25.161, "conditions": "at an unlisted temperature", "source": "Yeon et al., Inorganic Chemistry, 2011; COD 4327890"}, {"quantity": "c", "value": 12.859, "conditions": "at an unlisted temperature", "source": "Yeon et al., Inorganic Chemistry, 2011; COD 4327890"}], "calculated": {"the local density approximation": [{"method": "LDA", "program": "our DFT code", "values": {"volume": 13.74, "a": 11.917, "b": 24.554, "c": 12.401}, "minus_measured": {"volume": -1.16, "a": -0.241, "b": -0.607, "c": -0.458}, "volume_above_measured_percent": -7.8, "vCPU_hours": 1.4, "longest_run": "Our DFT code, LDA relaxation (66 atoms, 9 k-points, 12 steps): 2.0 min on 16 vCPUs (Intel Xeon)"}], "GGAs": [{"method": "AM05", "program": "VASP 6.6.1", "values": {"volume": 15.57, "a": 12.106, "b": 25.879, "c": 13.12}, "minus_measured": {"volume": 0.67, "a": -0.052, "b": 0.718, "c": 0.261}, "volume_above_measured_percent": 4.5}, {"method": "BLYP", "program": "our DFT code", "caution": "Some of these results are doubtful; see the notes after them.", "values": {"volume": 16.92, "a": 12.386, "b": 26.68, "c": 13.521}, "minus_measured": {"volume": 2.02, "a": 0.228, "b": 1.519, "c": 0.662}, "volume_above_measured_percent": 13.6, "vCPU_hours": 1.3, "longest_run": "Our DFT code, BLYP single point with band energies (66 atoms, 9 k-points, bands at 40 k-points): 73 s on 16 vCPUs (Intel Xeon)", "notes_on_the_results": {"notes": ["Its relaxation moved far from the starting structure, so its bonding may differ from the real crystal's."]}}, {"method": "PBE", "program": "VASP 6.6.1", "values": {"volume": 16.11, "a": 12.248, "b": 26.13, "c": 13.287}, "minus_measured": {"volume": 1.21, "a": 0.09, "b": 0.969, "c": 0.428}, "volume_above_measured_percent": 8.1}, {"method": "PBE", "program": "our DFT code", "values": {"volume": 16.09, "a": 12.248, "b": 26.128, "c": 13.278}, "minus_measured": {"volume": 1.19, "a": 0.09, "b": 0.967, "c": 0.419}, "volume_above_measured_percent": 8.0, "vCPU_hours": 1.6, "longest_run": "Our DFT code, PBE single point (66 atoms, 45 k-points): 1.8 min on 16 vCPUs (Intel Xeon)"}, {"method": "PBEsol", "program": "our DFT code", "values": {"volume": 14.84, "a": 12.066, "b": 25.332, "c": 12.815}, "minus_measured": {"volume": -0.06, "a": -0.092, "b": 0.171, "c": -0.044}, "volume_above_measured_percent": -0.4, "vCPU_hours": 1.3, "longest_run": "Our DFT code, PBEsol single point with band energies (66 atoms, 9 k-points, bands at 42 k-points): 61 s on 16 vCPUs (AMD EPYC)"}, {"method": "PBEsol", "program": "VASP 6.6.1", "values": {"volume": 14.85, "a": 12.078, "b": 25.328, "c": 12.814}, "minus_measured": {"volume": -0.05, "a": -0.08, "b": 0.167, "c": -0.045}, "volume_above_measured_percent": -0.3}, {"method": "revPBE", "program": "our DFT code", "caution": "Some of these results are doubtful; see the notes after them.", "values": {"volume": 17.25, "a": 12.401, "b": 26.862, "c": 13.675}, "minus_measured": {"volume": 2.35, "a": 0.243, "b": 1.701, "c": 0.816}, "volume_above_measured_percent": 15.8, "vCPU_hours": 1.5, "longest_run": "Our DFT code, revPBE relaxation (66 atoms, 9 k-points, 10 steps): 1.8 min on 16 vCPUs (Intel Xeon)", "notes_on_the_results": {"notes": ["Its relaxation moved far from the starting structure, so its bonding may differ from the real crystal's."]}}, {"method": "RPBE", "program": "our DFT code", "caution": "Some of these results are doubtful; see the notes after them.", "values": {"volume": 17.56, "a": 12.468, "b": 27.026, "c": 13.755}, "minus_measured": {"volume": 2.66, "a": 0.31, "b": 1.865, "c": 0.896}, "volume_above_measured_percent": 17.8, "vCPU_hours": 1.2, "longest_run": "Our DFT code, RPBE single point with band energies (66 atoms, 9 k-points, bands at 40 k-points): 61 s on 16 vCPUs (AMD EPYC)", "notes_on_the_results": {"notes": ["Its relaxation moved far from the starting structure, so its bonding may differ from the real crystal's."]}}], "GGAs with dispersion forces": [{"method": "BEEF-vdW", "program": "VASP 6.6.1", "values": {"volume": 16.34, "a": 12.38, "b": 26.099, "c": 13.348}, "minus_measured": {"volume": 1.44, "a": 0.222, "b": 0.938, "c": 0.489}, "volume_above_measured_percent": 9.6}, {"method": "optB86b-vdW", "program": "VASP 6.6.1", "values": {"volume": 14.73, "a": 12.169, "b": 25.033, "c": 12.763}, "minus_measured": {"volume": -0.17, "a": 0.011, "b": -0.128, "c": -0.096}, "volume_above_measured_percent": -1.2}, {"method": "optB88-vdW", "program": "VASP 6.6.1", "values": {"volume": 14.89, "a": 12.208, "b": 25.125, "c": 12.814}, "minus_measured": {"volume": -0.01, "a": 0.05, "b": -0.036, "c": -0.045}, "volume_above_measured_percent": -0.1}, {"method": "PBE+D3", "program": "our DFT code", "values": {"volume": 15.01, "a": 12.187, "b": 25.287, "c": 12.859}, "minus_measured": {"volume": 0.11, "a": 0.029, "b": 0.126, "c": 0.0}, "volume_above_measured_percent": 0.7, "vCPU_hours": 1.3, "longest_run": "Our DFT code, PBE+D3 single point with band energies (66 atoms, 9 k-points, bands at 42 k-points): 86 s on 16 vCPUs (Intel Xeon)"}, {"method": "rev-vdW-DF2", "program": "VASP 6.6.1", "values": {"volume": 14.83, "a": 12.181, "b": 25.122, "c": 12.795}, "minus_measured": {"volume": -0.07, "a": 0.023, "b": -0.039, "c": -0.064}, "volume_above_measured_percent": -0.5}, {"method": "revPBE+D3", "program": "our DFT code", "values": {"volume": 14.99, "a": 12.243, "b": 25.175, "c": 12.836}, "minus_measured": {"volume": 0.09, "a": 0.085, "b": 0.014, "c": -0.023}, "volume_above_measured_percent": 0.6, "vCPU_hours": 1.6, "longest_run": "Our DFT code, revPBE+D3 single point with band energies (66 atoms, 9 k-points, bands at 42 k-points): 2.7 min on 16 vCPUs (Intel Xeon)"}, {"method": "rVV10", "program": "VASP 6.6.1", "values": {"volume": 15.05, "a": 12.257, "b": 25.229, "c": 12.846}, "minus_measured": {"volume": 0.15, "a": 0.099, "b": 0.068, "c": -0.013}, "volume_above_measured_percent": 1.0}, {"method": "vdW-DF-cx", "program": "VASP 6.6.1", "values": {"volume": 14.64, "a": 12.145, "b": 24.992, "c": 12.733}, "minus_measured": {"volume": -0.26, "a": -0.013, "b": -0.169, "c": -0.126}, "volume_above_measured_percent": -1.7}, {"method": "vdW-DF2", "program": "VASP 6.6.1", "values": {"volume": 16.06, "a": 12.446, "b": 25.857, "c": 13.173}, "minus_measured": {"volume": 1.16, "a": 0.288, "b": 0.696, "c": 0.314}, "volume_above_measured_percent": 7.8}, {"method": "vdW-DF3-opt2", "program": "VASP 6.6.1", "values": {"volume": 14.65, "a": 12.153, "b": 25.003, "c": 12.731}, "minus_measured": {"volume": -0.25, "a": -0.005, "b": -0.158, "c": -0.128}, "volume_above_measured_percent": -1.7}], "meta-GGAs": [{"method": "LAK", "program": "VASP 6.6.1", "values": {"volume": 15.2, "a": 12.231, "b": 25.414, "c": 12.911}, "minus_measured": {"volume": 0.3, "a": 0.073, "b": 0.253, "c": 0.052}, "volume_above_measured_percent": 2.0}, {"method": "MS2", "program": "VASP 6.6.1", "values": {"volume": 15.19, "a": 12.142, "b": 25.539, "c": 12.936}, "minus_measured": {"volume": 0.29, "a": -0.016, "b": 0.378, "c": 0.077}, "volume_above_measured_percent": 2.0}, {"method": "revTPSS", "program": "VASP 6.6.1", "values": {"volume": 15.42, "a": 12.158, "b": 25.678, "c": 13.043}, "minus_measured": {"volume": 0.52, "a": 0.0, "b": 0.517, "c": 0.184}, "volume_above_measured_percent": 3.5}, {"method": "r²SCAN", "program": "our DFT code", "values": {"volume": 15.04, "a": 12.15, "b": 25.342, "c": 12.896}, "minus_measured": {"volume": 0.14, "a": -0.008, "b": 0.181, "c": 0.037}, "volume_above_measured_percent": 0.9, "vCPU_hours": 1.6, "longest_run": "Our DFT code, r²SCAN single point with band energies (66 atoms, 9 k-points, bands at 42 k-points): 63 s on 16 vCPUs (AMD EPYC)"}, {"method": "r²SCAN", "program": "VASP 6.6.1", "values": {"volume": 15.04, "a": 12.154, "b": 25.342, "c": 12.891}, "minus_measured": {"volume": 0.14, "a": -0.004, "b": 0.181, "c": 0.032}, "volume_above_measured_percent": 0.9}, {"method": "r²SCAN+D3", "program": "our DFT code", "values": {"volume": 14.61, "a": 12.119, "b": 24.995, "c": 12.734}, "minus_measured": {"volume": -0.29, "a": -0.039, "b": -0.166, "c": -0.125}, "volume_above_measured_percent": -1.9, "vCPU_hours": 1.4, "longest_run": "Our DFT code, r²SCAN+D3 single point with band energies (66 atoms, 9 k-points, bands at 42 k-points): 70 s on 16 vCPUs (AMD EPYC)"}, {"method": "r²SCAN+D4", "program": "our DFT code", "values": {"volume": 14.68, "a": 12.126, "b": 25.05, "c": 12.761}, "minus_measured": {"volume": -0.22, "a": -0.032, "b": -0.111, "c": -0.098}, "volume_above_measured_percent": -1.5, "vCPU_hours": 1.8, "longest_run": "Our DFT code, r²SCAN+D4 single point with band energies (66 atoms, 9 k-points, bands at 42 k-points): 1.7 min on 16 vCPUs (Intel Xeon)"}, {"method": "r²SCAN+rVV10", "program": "our DFT code", "values": {"volume": 14.48, "a": 12.113, "b": 24.889, "c": 12.683}, "minus_measured": {"volume": -0.42, "a": -0.045, "b": -0.272, "c": -0.176}, "volume_above_measured_percent": -2.8, "vCPU_hours": 1.7, "longest_run": "Our DFT code, r²SCAN+rVV10 single point with band energies (66 atoms, 9 k-points, bands at 42 k-points): 97 s on 16 vCPUs (Intel Xeon)"}, {"method": "SCAN", "program": "VASP 6.6.1", "values": {"volume": 14.79, "a": 12.11, "b": 25.185, "c": 12.805}, "minus_measured": {"volume": -0.11, "a": -0.048, "b": 0.024, "c": -0.054}, "volume_above_measured_percent": -0.7}], "functionals with a Hubbard U": [{"method": "PBE+U", "program": "our DFT code", "values": {"volume": 16.11, "a": 12.259, "b": 26.124, "c": 13.281}, "minus_measured": {"volume": 1.21, "a": 0.101, "b": 0.963, "c": 0.422}, "volume_above_measured_percent": 8.1, "vCPU_hours": 1.7, "longest_run": "Our DFT code, PBE+U single point with band energies (66 atoms, 45 k-points, bands at 41 k-points): 2.0 min on 16 vCPUs (Intel Xeon)"}], "hybrid functionals": [{"method": "B3LYP", "program": "our DFT code", "values": {"volume": 16.18, "a": 12.25, "b": 26.279, "c": 13.27}, "minus_measured": {"volume": 1.28, "a": 0.092, "b": 1.118, "c": 0.411}, "volume_above_measured_percent": 8.6, "vCPU_hours": 4.2, "longest_run": "Our DFT code, B3LYP relaxation (66 atoms, 9 k-points, 9 steps): 3.6 min on 32 vCPUs (AMD EPYC)"}, {"method": "HSE06", "program": "our DFT code", "values": {"volume": 15.58, "a": 12.134, "b": 25.885, "c": 13.094}, "minus_measured": {"volume": 0.68, "a": -0.024, "b": 0.724, "c": 0.235}, "volume_above_measured_percent": 4.6, "vCPU_hours": 5.4, "longest_run": "Our DFT code, HSE06 relaxation (66 atoms, 9 k-points, 10 steps): 4.5 min on 32 vCPUs (AMD EPYC)"}, {"method": "HSE06+D3", "program": "our DFT code", "values": {"volume": 14.45, "a": 12.065, "b": 24.966, "c": 12.661}, "minus_measured": {"volume": -0.45, "a": -0.093, "b": -0.195, "c": -0.198}, "volume_above_measured_percent": -3.0, "vCPU_hours": 3.9, "longest_run": "Our DFT code, HSE06+D3 relaxation (66 atoms, 9 k-points, 9 steps): 2.8 min on 32 vCPUs (AMD EPYC)"}, {"method": "HSEsol", "program": "our DFT code", "values": {"volume": 14.68, "a": 12.005, "b": 25.305, "c": 12.761}, "minus_measured": {"volume": -0.22, "a": -0.153, "b": 0.144, "c": -0.098}, "volume_above_measured_percent": -1.4, "vCPU_hours": 21, "longest_run": "Our DFT code, HSEsol relaxation (66 atoms, 9 k-points, 8 steps): 31 min on 32 vCPUs (Intel Xeon)"}, {"method": "PBE0", "program": "our DFT code", "values": {"volume": 15.53, "a": 12.126, "b": 25.853, "c": 13.074}, "minus_measured": {"volume": 0.63, "a": -0.032, "b": 0.692, "c": 0.215}, "volume_above_measured_percent": 4.2, "vCPU_hours": 5.6, "longest_run": "Our DFT code, PBE0 relaxation (66 atoms, 9 k-points, 10 steps): 4.9 min on 32 vCPUs (Intel Xeon)"}, {"method": "r²SCAN0", "program": "our DFT code", "values": {"volume": 14.86, "a": 12.082, "b": 25.309, "c": 12.829}, "minus_measured": {"volume": -0.04, "a": -0.076, "b": 0.148, "c": -0.03}, "volume_above_measured_percent": -0.3, "vCPU_hours": 5.3, "longest_run": "Our DFT code, r²SCAN0 relaxation (66 atoms, 9 k-points, 9 steps): 4.1 min on 32 vCPUs (Intel Xeon)"}, {"method": "r²SCANh", "program": "our DFT code", "values": {"volume": 14.97, "a": 12.123, "b": 25.329, "c": 12.87}, "minus_measured": {"volume": 0.07, "a": -0.035, "b": 0.168, "c": 0.011}, "volume_above_measured_percent": 0.5, "vCPU_hours": 4.8, "longest_run": "Our DFT code, r²SCANh relaxation (66 atoms, 9 k-points, 8 steps): 3.9 min on 32 vCPUs (Intel Xeon)"}]}, "without_a_value": [{"methods": ["r²SCAN in ABINIT"]}, {"methods": ["r²SCAN-L in VASP"], "why": "Our set-up doesn't run it."}, {"methods": ["OFR2 in VASP"], "why": "Our set-up doesn't run it."}]}